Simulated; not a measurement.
{"formula": "AgAlSe2", "space_group": "I-42d", "property": "cell", "units": {"volume": "Å³ per atom", "a": "Å", "c": "Å"}, "notes": ["The measured volume is a single paper's, mostly at room temperature, and other papers' can differ from it by 1 or 2%.", "A calculated cell leaves out zero-point and thermal expansion, unless its method names them.", "The starting structure is a measured one from the Crystallography Open Database, with 8 atoms in the primitive cell.", "A method without structure_from relaxed the crystal itself. Its time sums all of its runs on this crystal, with any search of magnetic orders. A method with structure_from starts from that ground state, whose runs its time leaves out, and so does one with relaxed_again_from, which then relaxes the crystal by its own method. Runs on elements and free atoms, which many crystals share, are mostly left out too. Machines differ, so like runs' times can differ severalfold. K-points are counted before symmetry."], "measured": [{"quantity": "volume", "value": 23.83, "conditions": "at an unlisted temperature", "source": "Hahn et al., Zeitschrift für anorganische und allgemeine Chemie, 1953; COD 1509160"}, {"quantity": "a", "value": 5.956, "conditions": "at an unlisted temperature", "source": "Hahn et al., Zeitschrift für anorganische und allgemeine Chemie, 1953; COD 1509160"}, {"quantity": "c", "value": 10.75, "conditions": "at an unlisted temperature", "source": "Hahn et al., Zeitschrift für anorganische und allgemeine Chemie, 1953; COD 1509160"}], "calculated": {"the local density approximation": [{"method": "LDA", "program": "our DFT code", "values": {"volume": 23.29, "a": 5.827, "c": 10.976}, "minus_measured": {"volume": -0.54, "a": -0.129, "c": 0.226}, "volume_above_measured_percent": -2.3, "vCPU_hours": 0.037, "longest_run": "Our DFT code, LDA relaxation (8 atoms, 75 k-points, 5 steps): 8 s on 4 vCPUs (AMD EPYC)"}], "GGAs": [{"method": "AM05", "program": "VASP 6.6.1", "values": {"volume": 24.3, "a": 5.929, "c": 11.058}, "minus_measured": {"volume": 0.47, "a": -0.027, "c": 0.308}, "volume_above_measured_percent": 1.9}, {"method": "BLYP", "program": "our DFT code", "values": {"volume": 26.69, "a": 6.148, "c": 11.3}, "minus_measured": {"volume": 2.86, "a": 0.192, "c": 0.55}, "volume_above_measured_percent": 12.0, "vCPU_hours": 0.064, "longest_run": "Our DFT code, BLYP single point (8 atoms, 6×6×6 k-mesh): 14 s on 4 vCPUs (Intel Xeon)"}, {"method": "PBE", "program": "VASP 6.6.1", "values": {"volume": 25.26, "a": 6.027, "c": 11.124}, "minus_measured": {"volume": 1.43, "a": 0.071, "c": 0.374}, "volume_above_measured_percent": 6.0}, {"method": "PBE", "program": "our DFT code", "values": {"volume": 25.26, "a": 6.028, "c": 11.122}, "minus_measured": {"volume": 1.43, "a": 0.072, "c": 0.372}, "volume_above_measured_percent": 6.0, "vCPU_hours": 0.05, "longest_run": "Our DFT code, PBE single point with band energies (8 atoms, 75 k-points, bands at 49 k-points): 15 s on 4 vCPUs (Intel Xeon)"}, {"method": "PBEsol", "program": "our DFT code", "values": {"volume": 24.05, "a": 5.906, "c": 11.034}, "minus_measured": {"volume": 0.22, "a": -0.05, "c": 0.284}, "volume_above_measured_percent": 0.9, "vCPU_hours": 0.044, "longest_run": "Our DFT code, PBEsol single point with band energies (8 atoms, 75 k-points, bands at 49 k-points): 14 s on 4 vCPUs (Intel Xeon)"}, {"method": "PBEsol", "program": "VASP 6.6.1", "values": {"volume": 24.08, "a": 5.913, "c": 11.02}, "minus_measured": {"volume": 0.25, "a": -0.043, "c": 0.27}, "volume_above_measured_percent": 1.0}, {"method": "revPBE", "program": "our DFT code", "values": {"volume": 25.99, "a": 6.098, "c": 11.181}, "minus_measured": {"volume": 2.16, "a": 0.142, "c": 0.431}, "volume_above_measured_percent": 9.0, "vCPU_hours": 0.041, "longest_run": "Our DFT code, revPBE single point with band energies (8 atoms, 75 k-points, bands at 49 k-points): 10 s on 4 vCPUs (AMD EPYC)"}, {"method": "RPBE", "program": "our DFT code", "values": {"volume": 26.27, "a": 6.126, "c": 11.204}, "minus_measured": {"volume": 2.44, "a": 0.17, "c": 0.454}, "volume_above_measured_percent": 10.2, "vCPU_hours": 0.042, "longest_run": "Our DFT code, RPBE single point with band energies (8 atoms, 75 k-points, bands at 49 k-points): 10 s on 4 vCPUs (AMD EPYC)"}], "GGAs with dispersion forces": [{"method": "BEEF-vdW", "program": "VASP 6.6.1", "values": {"volume": 25.87, "a": 6.12, "c": 11.049}, "minus_measured": {"volume": 2.04, "a": 0.164, "c": 0.299}, "volume_above_measured_percent": 8.5}, {"method": "optB86b-vdW", "program": "VASP 6.6.1", "values": {"volume": 24.68, "a": 5.995, "c": 10.987}, "minus_measured": {"volume": 0.85, "a": 0.039, "c": 0.237}, "volume_above_measured_percent": 3.6}, {"method": "optB88-vdW", "program": "VASP 6.6.1", "values": {"volume": 25.08, "a": 6.035, "c": 11.018}, "minus_measured": {"volume": 1.25, "a": 0.079, "c": 0.268}, "volume_above_measured_percent": 5.2}, {"method": "PBE+D3", "program": "our DFT code", "values": {"volume": 24.22, "a": 5.958, "c": 10.916}, "minus_measured": {"volume": 0.39, "a": 0.002, "c": 0.166}, "volume_above_measured_percent": 1.6, "vCPU_hours": 0.048, "longest_run": "Our DFT code, PBE+D3 single point with band energies (8 atoms, 75 k-points, bands at 49 k-points): 15 s on 4 vCPUs (Intel Xeon)"}, {"method": "rev-vdW-DF2", "program": "VASP 6.6.1", "values": {"volume": 24.76, "a": 5.997, "c": 11.012}, "minus_measured": {"volume": 0.93, "a": 0.041, "c": 0.262}, "volume_above_measured_percent": 3.9}, {"method": "revPBE+D3", "program": "our DFT code", "values": {"volume": 23.85, "a": 5.965, "c": 10.722}, "minus_measured": {"volume": 0.02, "a": 0.009, "c": -0.028}, "volume_above_measured_percent": 0.1, "vCPU_hours": 0.047, "longest_run": "Our DFT code, revPBE+D3 single point with band energies (8 atoms, 75 k-points, bands at 38 k-points): 13 s on 4 vCPUs (Intel Xeon)"}, {"method": "rVV10", "program": "VASP 6.6.1", "values": {"volume": 25.59, "a": 6.071, "c": 11.108}, "minus_measured": {"volume": 1.76, "a": 0.115, "c": 0.358}, "volume_above_measured_percent": 7.4}, {"method": "vdW-DF-cx", "program": "VASP 6.6.1", "values": {"volume": 24.34, "a": 5.961, "c": 10.962}, "minus_measured": {"volume": 0.51, "a": 0.005, "c": 0.212}, "volume_above_measured_percent": 2.1}, {"method": "vdW-DF2", "program": "VASP 6.6.1", "values": {"volume": 27.28, "a": 6.231, "c": 11.243}, "minus_measured": {"volume": 3.45, "a": 0.275, "c": 0.493}, "volume_above_measured_percent": 14.5}, {"method": "vdW-DF3-opt2", "program": "VASP 6.6.1", "values": {"volume": 24.61, "a": 5.983, "c": 11.001}, "minus_measured": {"volume": 0.78, "a": 0.027, "c": 0.251}, "volume_above_measured_percent": 3.3}], "meta-GGAs": [{"method": "LAK", "program": "VASP 6.6.1", "values": {"volume": 25.8, "a": 6.13, "c": 10.987}, "minus_measured": {"volume": 1.97, "a": 0.174, "c": 0.237}, "volume_above_measured_percent": 8.3}, {"method": "MS2", "program": "VASP 6.6.1", "values": {"volume": 24.31, "a": 5.961, "c": 10.947}, "minus_measured": {"volume": 0.48, "a": 0.005, "c": 0.197}, "volume_above_measured_percent": 2.0}, {"method": "OFR2", "program": "VASP 6.6.1", "values": {"volume": 24.09, "a": 5.936, "c": 10.938}, "minus_measured": {"volume": 0.26, "a": -0.02, "c": 0.188}, "volume_above_measured_percent": 1.1}, {"method": "revTPSS", "program": "VASP 6.6.1", "values": {"volume": 24.55, "a": 6, "c": 10.912}, "minus_measured": {"volume": 0.72, "a": 0.044, "c": 0.162}, "volume_above_measured_percent": 3.0}, {"method": "r²SCAN", "program": "our DFT code", "values": {"volume": 24.61, "a": 6, "c": 10.939}, "minus_measured": {"volume": 0.78, "a": 0.044, "c": 0.189}, "volume_above_measured_percent": 3.3, "vCPU_hours": 0.036, "longest_run": "Our DFT code, r²SCAN single point (8 atoms, 75 k-points, spin-polarised): 8 s on 4 vCPUs (AMD EPYC)"}, {"method": "r²SCAN", "program": "VASP 6.6.1", "values": {"volume": 24.57, "a": 6.003, "c": 10.91}, "minus_measured": {"volume": 0.74, "a": 0.047, "c": 0.16}, "volume_above_measured_percent": 3.1}, {"method": "r²SCAN", "program": "ABINIT 10.8.3", "values": {"volume": 24.58, "a": 6.002, "c": 10.917}, "minus_measured": {"volume": 0.75, "a": 0.046, "c": 0.167}, "volume_above_measured_percent": 3.1}, {"method": "r²SCAN+D3", "program": "our DFT code", "values": {"volume": 24.2, "a": 5.972, "c": 10.854}, "minus_measured": {"volume": 0.37, "a": 0.016, "c": 0.104}, "volume_above_measured_percent": 1.5, "vCPU_hours": 0.049, "longest_run": "Our DFT code, r²SCAN+D3 relaxation (8 atoms, 75 k-points, 5 steps): 10 s on 4 vCPUs (AMD EPYC)"}, {"method": "r²SCAN+D4", "program": "our DFT code", "values": {"volume": 24.31, "a": 5.981, "c": 10.875}, "minus_measured": {"volume": 0.48, "a": 0.025, "c": 0.125}, "volume_above_measured_percent": 2.0, "vCPU_hours": 0.049, "longest_run": "Our DFT code, r²SCAN+D4 single point with band energies (8 atoms, 75 k-points, bands at 49 k-points): 12 s on 4 vCPUs (AMD EPYC)"}, {"method": "r²SCAN+rVV10", "program": "our DFT code", "values": {"volume": 24.27, "a": 5.978, "c": 10.867}, "minus_measured": {"volume": 0.44, "a": 0.022, "c": 0.117}, "volume_above_measured_percent": 1.8, "vCPU_hours": 0.093, "longest_run": "Our DFT code, r²SCAN+rVV10 single point with band energies (8 atoms, 75 k-points, bands at 49 k-points): 39 s on 4 vCPUs (AMD EPYC 7R43)"}, {"method": "r²SCAN-L", "program": "VASP 6.6.1", "values": {"volume": 24.8, "a": 6.048, "c": 10.849}, "minus_measured": {"volume": 0.97, "a": 0.092, "c": 0.099}, "volume_above_measured_percent": 4.1}, {"method": "SCAN", "program": "VASP 6.6.1", "values": {"volume": 24.4, "a": 5.976, "c": 10.929}, "minus_measured": {"volume": 0.57, "a": 0.02, "c": 0.179}, "volume_above_measured_percent": 2.4}], "hybrid functionals": [{"method": "B3LYP", "program": "our DFT code", "values": {"volume": 25.94, "a": 6.101, "c": 11.15}, "minus_measured": {"volume": 2.11, "a": 0.145, "c": 0.4}, "volume_above_measured_percent": 8.9, "vCPU_hours": 0.4, "longest_run": "Our DFT code, B3LYP single point with band energies (8 atoms, 75 k-points, bands at 3 k-points): 47 s on 16 vCPUs (AMD EPYC)"}, {"method": "HSE06", "program": "our DFT code", "values": {"volume": 24.8, "a": 6.011, "c": 10.982}, "minus_measured": {"volume": 0.97, "a": 0.055, "c": 0.232}, "volume_above_measured_percent": 4.1, "vCPU_hours": 0.25, "longest_run": "Our DFT code, HSE06 single point with band energies (8 atoms, 75 k-points, bands at 2 k-points): 22 s on 16 vCPUs (AMD EPYC)"}, {"method": "HSE06", "program": "VASP 6.6.1", "values": {"volume": 24.79, "a": 6.005, "c": 10.999}, "minus_measured": {"volume": 0.96, "a": 0.049, "c": 0.249}, "volume_above_measured_percent": 4.0}, {"method": "HSE06+D3", "program": "our DFT code", "values": {"volume": 23.66, "a": 5.928, "c": 10.773}, "minus_measured": {"volume": -0.17, "a": -0.028, "c": 0.023}, "volume_above_measured_percent": -0.7, "vCPU_hours": 0.27, "longest_run": "Our DFT code, HSE06 single point with band energies (8 atoms, 75 k-points, bands at 2 k-points): 22 s on 16 vCPUs (AMD EPYC)"}, {"method": "HSEsol", "program": "our DFT code", "values": {"volume": 23.97, "a": 5.931, "c": 10.901}, "minus_measured": {"volume": 0.14, "a": -0.025, "c": 0.151}, "volume_above_measured_percent": 0.6, "vCPU_hours": 0.8, "longest_run": "Our DFT code, HSEsol relaxation (8 atoms, 32 k-points, 4 steps): 2.3 min on 16 vCPUs (AMD EPYC)"}, {"method": "PBE0", "program": "our DFT code", "values": {"volume": 24.77, "a": 6.01, "c": 10.971}, "minus_measured": {"volume": 0.94, "a": 0.054, "c": 0.221}, "volume_above_measured_percent": 3.9, "vCPU_hours": 0.35, "longest_run": "Our DFT code, PBE0 single point with band energies (8 atoms, 75 k-points, bands at 2 k-points): 43 s on 16 vCPUs (AMD EPYC)"}, {"method": "r²SCAN0", "program": "our DFT code", "values": {"volume": 24.48, "a": 6.003, "c": 10.872}, "minus_measured": {"volume": 0.65, "a": 0.047, "c": 0.122}, "volume_above_measured_percent": 2.7, "vCPU_hours": 0.28, "longest_run": "Our DFT code, r²SCAN0 single point with band energies (8 atoms, 75 k-points, bands at 2 k-points): 27 s on 16 vCPUs (AMD EPYC)"}, {"method": "r²SCANh", "program": "our DFT code", "values": {"volume": 24.57, "a": 6, "c": 10.924}, "minus_measured": {"volume": 0.74, "a": 0.044, "c": 0.174}, "volume_above_measured_percent": 3.1, "vCPU_hours": 0.25, "longest_run": "Our DFT code, r²SCANh single point with band energies (8 atoms, 75 k-points, bands at 2 k-points): 25 s on 16 vCPUs (AMD EPYC)"}]}}